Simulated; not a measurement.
{"formula": "Mn3B4", "space_group": "Immm", "property": "magnetic order and moments", "units": {"spin moment of Mn": "μB"}, "notes": ["A real order can be non-collinear, or repeat over a longer distance than any of the few arrangements that are calculated.", "An ordered moment that is measured by neutrons includes the orbital part, and in an antiferromagnet is lowered by zero-point fluctuations of the spins, while a calculated one is the spin within a sphere.", "An atom's calculated moment is the spin within a sphere whose radius is about 0.4 of its shortest bond. That isn't what is measured: in an ionic crystal it leaves out part of the ion's spin, a tenth in one test. So no difference from a measured moment is worked out.", "A calculated order is given here only by its sort, so an antiferromagnetic one may have another pattern than the measured one.", "The measured volume is a single paper's, mostly at room temperature, and other papers' can differ from it by 1 or 2%.", "A ground state's magnetic order is among collinear orders.", "A ground state's spin moment of Mn is of the spin within an atomic sphere.", "A hybrid's magnetic order is among a few collinear orders from r²SCAN's search.", "The starting structure is a measured one from the Crystallography Open Database, with 7 atoms in the primitive cell.", "Each ground state has the lowest of a few collinear magnetic orders, which needn't be the real crystal's.", "A method without structure_from relaxed the crystal itself. Its time sums all of its runs on this crystal, with any search of magnetic orders. A method with structure_from starts from that ground state, whose runs its time leaves out, and so does one with relaxed_again_from, which then relaxes the crystal by its own method. Runs on elements and free atoms, which many crystals share, are mostly left out too. Machines differ, so like runs' times can differ severalfold. K-points are counted before symmetry."], "measured": [{"quantity": "magnetic order", "value": "antiferromagnetic", "conditions": "collinear, by neutron diffraction", "source": "Neov and Legrand, Physica Status Solidi (b), 1972"}, {"quantity": "ordered moment of Mn", "value": 2.92, "conditions": "the larger of two Mn sites' saturated moments, by neutron diffraction", "source": "Neov and Legrand, Physica Status Solidi (b), 1972"}], "calculated": {"the local density approximation": [{"method": "LDA", "program": "our DFT code", "values": {"magnetic order": "ferrimagnetic", "spin moment of Mn": 1.29}, "volume_above_measured_percent": -9.4, "vCPU_hours": 1.4, "longest_run": "Our DFT code, LDA relaxation (14 atoms, 378 k-points, spin-polarised, 8 steps): 1.8 min on 16 vCPUs (Intel Xeon)"}], "GGAs": [{"method": "AM05", "program": "VASP 6.6.1", "values": {"magnetic order": "ferrimagnetic", "spin moment of Mn": 1.47}, "volume_above_measured_percent": -7.0}, {"method": "BLYP", "program": "our DFT code", "values": {"magnetic order": "ferrimagnetic", "spin moment of Mn": 1.76}, "volume_above_measured_percent": 0.1, "vCPU_hours": 0.75, "longest_run": "Our DFT code, BLYP single point (14 atoms, 256 k-points, spin-polarised, light settings): 25 s on 16 vCPUs (Intel Xeon)"}, {"method": "PBE", "program": "VASP 6.6.1", "values": {"magnetic order": "ferrimagnetic", "spin moment of Mn": 1.66}, "volume_above_measured_percent": -3.4}, {"method": "PBE", "program": "our DFT code", "values": {"magnetic order": "ferrimagnetic", "spin moment of Mn": 1.66}, "volume_above_measured_percent": -3.6, "vCPU_hours": 0.56, "longest_run": "Our DFT code, PBE single point (14 atoms, 288 k-points, spin-polarised, light settings): 19 s on 4 vCPUs (AMD EPYC)"}, {"method": "PBEsol", "program": "our DFT code", "values": {"magnetic order": "ferrimagnetic", "spin moment of Mn": 1.51}, "volume_above_measured_percent": -6.5, "vCPU_hours": 0.61, "longest_run": "Our DFT code, PBEsol single point (14 atoms, 288 k-points, spin-polarised, light settings): 20 s on 4 vCPUs (AMD EPYC)"}, {"method": "PBEsol", "program": "VASP 6.6.1", "values": {"magnetic order": "ferrimagnetic", "spin moment of Mn": 1.51}, "volume_above_measured_percent": -6.4}, {"method": "revPBE", "program": "our DFT code", "values": {"magnetic order": "ferrimagnetic", "spin moment of Mn": 1.76}, "volume_above_measured_percent": -1.8, "vCPU_hours": 0.66, "longest_run": "Our DFT code, revPBE relaxation (14 atoms, 324 k-points, spin-polarised, 7 steps): 35 s on 16 vCPUs (AMD EPYC)"}, {"method": "RPBE", "program": "our DFT code", "values": {"magnetic order": "ferrimagnetic", "spin moment of Mn": 1.8}, "volume_above_measured_percent": -1.2, "vCPU_hours": 0.71, "longest_run": "Our DFT code, RPBE single point (14 atoms, 288 k-points, spin-polarised, light settings): 21 s on 4 vCPUs (AMD EPYC)"}], "GGAs with dispersion forces": [{"method": "BEEF-vdW", "program": "VASP 6.6.1", "qualified_as": {"magnetic order": "undecided"}, "values": {"magnetic order": "ferrimagnetic", "spin moment of Mn": 1.83}, "volume_above_measured_percent": -2.5}, {"method": "optB86b-vdW", "program": "VASP 6.6.1", "values": {"magnetic order": "ferrimagnetic", "spin moment of Mn": 1.64}, "volume_above_measured_percent": -4.3}, {"method": "optB88-vdW", "program": "VASP 6.6.1", "values": {"magnetic order": "ferrimagnetic", "spin moment of Mn": 1.68}, "volume_above_measured_percent": -3.1}, {"method": "PBE+D3", "program": "our DFT code", "values": {"magnetic order": "ferrimagnetic", "spin moment of Mn": 1.58}, "volume_above_measured_percent": -6.0, "vCPU_hours": 0.55, "longest_run": "Our DFT code, PBE+D3 single point (14 atoms, 288 k-points, spin-polarised, light settings): 20 s on 4 vCPUs (AMD EPYC)"}, {"method": "rev-vdW-DF2", "program": "VASP 6.6.1", "values": {"magnetic order": "ferrimagnetic", "spin moment of Mn": 1.61}, "volume_above_measured_percent": -4.5}, {"method": "revPBE+D3", "program": "our DFT code", "values": {"magnetic order": "ferrimagnetic", "spin moment of Mn": 1.59}, "volume_above_measured_percent": -6.7, "vCPU_hours": 0.67, "longest_run": "Our DFT code, revPBE+D3 relaxation (14 atoms, 405 k-points, spin-polarised, 8 steps): 36 s on 16 vCPUs (AMD EPYC)"}, {"method": "rVV10", "program": "VASP 6.6.1", "values": {"magnetic order": "ferrimagnetic", "spin moment of Mn": 1.58}, "volume_above_measured_percent": -3.1}, {"method": "vdW-DF-cx", "program": "VASP 6.6.1", "values": {"magnetic order": "ferrimagnetic", "spin moment of Mn": 1.6}, "volume_above_measured_percent": -5.1}, {"method": "vdW-DF2", "program": "VASP 6.6.1", "values": {"magnetic order": "ferrimagnetic", "spin moment of Mn": 1.74}, "volume_above_measured_percent": 0.9}, {"method": "vdW-DF3-opt2", "program": "VASP 6.6.1", "values": {"magnetic order": "ferrimagnetic", "spin moment of Mn": 1.59}, "volume_above_measured_percent": -4.9}], "meta-GGAs": [{"method": "LAK", "program": "VASP 6.6.1", "qualified_as": {"magnetic order": "undecided"}, "values": {"magnetic order": "ferromagnetic", "spin moment of Mn": 2.78}, "volume_above_measured_percent": 3.1}, {"method": "MS2", "program": "VASP 6.6.1", "notes": ["In our tests on magnetic metals, MS2's runs in VASP on one structure settled in states up to 0.17 eV per atom apart."], "values": {"magnetic order": "ferromagnetic", "spin moment of Mn": 2.07}, "volume_above_measured_percent": -3.1}, {"method": "revTPSS", "program": "VASP 6.6.1", "values": {"magnetic order": "ferrimagnetic", "spin moment of Mn": 1.69}, "volume_above_measured_percent": -5.5}, {"method": "r²SCAN", "program": "our DFT code", "notes": ["In our tests r²SCAN made most magnetic metals' net moments too large, a few by over half. A weak moment can be several times too large, and even a large one may not be real."], "values": {"magnetic order": "ferromagnetic", "spin moment of Mn": 2.45}, "volume_above_measured_percent": -1.4, "vCPU_hours": 0.96, "longest_run": "Our DFT code, r²SCAN single point (14 atoms, 780 k-points, spin-polarised): 24 s on 16 vCPUs (AMD EPYC)"}, {"method": "r²SCAN", "program": "VASP 6.6.1", "notes": ["In our tests r²SCAN made most magnetic metals' net moments too large, a few by over half. A weak moment can be several times too large, and even a large one may not be real."], "values": {"magnetic order": "ferromagnetic", "spin moment of Mn": 2.47}, "volume_above_measured_percent": -1.1}, {"method": "r²SCAN+D3", "program": "our DFT code", "notes": ["In our tests, without D3, r²SCAN made most magnetic metals' net moments too large, a few by over half. A weak moment can be several times too large, and even a large one may not be real."], "values": {"magnetic order": "ferromagnetic", "spin moment of Mn": 2.42}, "volume_above_measured_percent": -2.6, "vCPU_hours": 1.1, "longest_run": "Our DFT code, r²SCAN+D3 relaxation (14 atoms, 324 k-points, spin-polarised, 6 steps): 26 s on 16 vCPUs (AMD EPYC)"}, {"method": "r²SCAN+D4", "program": "our DFT code", "notes": ["In our tests, without D4, r²SCAN made most magnetic metals' net moments too large, a few by over half. A weak moment can be several times too large, and even a large one may not be real."], "values": {"magnetic order": "ferromagnetic", "spin moment of Mn": 2.42}, "volume_above_measured_percent": -2.5, "vCPU_hours": 0.88, "longest_run": "Our DFT code, r²SCAN+D4 single point (14 atoms, 288 k-points, spin-polarised, light settings): 20 s on 4 vCPUs (AMD EPYC)"}, {"method": "r²SCAN+rVV10", "program": "our DFT code", "notes": ["In our tests, without rVV10, r²SCAN made most magnetic metals' net moments too large, a few by over half. A weak moment can be several times too large, and even a large one may not be real."], "values": {"magnetic order": "ferromagnetic", "spin moment of Mn": 2.44}, "volume_above_measured_percent": -1.9, "vCPU_hours": 1.2, "longest_run": "Our DFT code, r²SCAN+rVV10 relaxation (7 atoms, 243 k-points, spin-polarised, 6 steps): 21 s on 16 vCPUs (Intel Xeon)"}, {"method": "SCAN", "program": "VASP 6.6.1", "values": {"magnetic order": "ferromagnetic", "spin moment of Mn": 2.45}, "volume_above_measured_percent": -2.0}], "hybrid functionals": [{"method": "B3LYP", "program": "our DFT code", "qualified_as": {"magnetic order": "undecided"}, "notes": ["In a magnetic alloy or element, B3LYP has several states of the d orbitals, and one of lower symmetry may lie below this one. In our tests in HSE06 one did in four of eight such metals, by 0.04 to 0.21 eV per atom. Opposed spins can themselves lower the symmetry and reach such a state, so the difference between the two orders may be off by as much."], "values": {"magnetic order": "ferromagnetic", "spin moment of Mn": 2.88}, "volume_above_measured_percent": 3.3, "vCPU_hours": 27, "longest_run": "Our DFT code, B3LYP relaxation (14 atoms, 100 k-points, spin-polarised, 9 steps): 41 min on 16 vCPUs (Intel Xeon)"}, {"method": "HSE06", "program": "our DFT code", "qualified_as": {"magnetic order": "undecided"}, "notes": ["In a magnetic alloy or element, HSE06 has several states of the d orbitals, and one of lower symmetry may lie below this one. In our tests in HSE06 one did in four of eight such metals, by 0.04 to 0.21 eV per atom. Opposed spins can themselves lower the symmetry and reach such a state, so the difference between the two orders may be off by as much."], "values": {"magnetic order": "antiferromagnetic", "spin moment of Mn": 3.6}, "volume_above_measured_percent": 8.8, "vCPU_hours": 14, "longest_run": "Our DFT code, HSE06 relaxation (14 atoms, 100 k-points, spin-polarised, 15 steps): 22 min on 16 vCPUs (AMD EPYC)"}, {"method": "HSE06+D3", "program": "our DFT code", "qualified_as": {"magnetic order": "undecided"}, "notes": ["In a magnetic alloy or element, HSE06+D3 has several states of the d orbitals, and one of lower symmetry may lie below this one. In our tests in HSE06 one did in four of eight such metals, by 0.04 to 0.21 eV per atom. Opposed spins can themselves lower the symmetry and reach such a state, so the difference between the two orders may be off by as much."], "values": {"magnetic order": "ferromagnetic", "spin moment of Mn": 2.92}, "volume_above_measured_percent": -1.6, "vCPU_hours": 11, "longest_run": "Our DFT code, HSE06+D3 relaxation (14 atoms, 100 k-points, spin-polarised, 8 steps): 23 min on 16 vCPUs (Intel Xeon)"}, {"method": "HSEsol", "program": "our DFT code", "qualified_as": {"magnetic order": "undecided"}, "notes": ["In a magnetic alloy or element, HSEsol has several states of the d orbitals, and one of lower symmetry may lie below this one. In our tests in HSE06 one did in four of eight such metals, by 0.04 to 0.21 eV per atom. Opposed spins can themselves lower the symmetry and reach such a state, so the difference between the two orders may be off by as much."], "values": {"magnetic order": "ferromagnetic", "spin moment of Mn": 2.9}, "volume_above_measured_percent": -1.0, "vCPU_hours": 8.1, "longest_run": "Our DFT code, HSEsol relaxation (14 atoms, 100 k-points, spin-polarised, 9 steps): 14 min on 16 vCPUs (AMD EPYC)"}, {"method": "PBE0", "program": "our DFT code", "qualified_as": {"magnetic order": "undecided"}, "notes": ["In a magnetic alloy or element, PBE0 has several states of the d orbitals, and one of lower symmetry may lie below this one. In our tests in HSE06 one did in four of eight such metals, by 0.04 to 0.21 eV per atom. Opposed spins can themselves lower the symmetry and reach such a state, so the difference between the two orders may be off by as much."], "values": {"magnetic order": "ferrimagnetic", "spin moment of Mn": 3.51}, "volume_above_measured_percent": 6.5, "vCPU_hours": 25, "longest_run": "Our DFT code, PBE0 relaxation (14 atoms, 100 k-points, spin-polarised, 9 steps): 41 min on 16 vCPUs (Intel Xeon)"}, {"method": "r²SCAN0", "program": "our DFT code", "qualified_as": {"magnetic order": "undecided"}, "notes": ["In a magnetic alloy or element, r²SCAN0 has several states of the d orbitals, and one of lower symmetry may lie below this one. In our tests in HSE06 one did in four of eight such metals, by 0.04 to 0.21 eV per atom. Opposed spins can themselves lower the symmetry and reach such a state, so the difference between the two orders may be off by as much."], "values": {"magnetic order": "antiferromagnetic", "spin moment of Mn": 3.99}, "volume_above_measured_percent": 18.3, "vCPU_hours": 29, "longest_run": "Our DFT code, r²SCAN0 relaxation (14 atoms, 100 k-points, spin-polarised, 11 steps): 26 min on 16 vCPUs (AMD EPYC)"}, {"method": "r²SCANh", "program": "our DFT code", "qualified_as": {"magnetic order": "undecided"}, "notes": ["In a magnetic alloy or element, r²SCANh has several states of the d orbitals, and one of lower symmetry may lie below this one. In our tests in HSE06 one did in four of eight such metals, by 0.04 to 0.21 eV per atom. Opposed spins can themselves lower the symmetry and reach such a state, so the difference between the two orders may be off by as much."], "values": {"magnetic order": "ferromagnetic", "spin moment of Mn": 2.85}, "volume_above_measured_percent": 0.5, "vCPU_hours": 13, "longest_run": "Our DFT code, r²SCANh relaxation (14 atoms, 100 k-points, spin-polarised, 9 steps): 27 min on 16 vCPUs (AMD EPYC)"}]}, "without_a_value": [{"methods": ["PBE+U in our DFT code"], "why": "Our set-up doesn't run it: PBE+U's Hubbard U and elements' energies were fitted to oxides, and don't hold in an alloy."}, {"methods": ["r²SCAN-L in VASP"], "why": "Our set-up doesn't run it."}, {"methods": ["OFR2 in VASP"], "why": "Our set-up doesn't run it."}]}